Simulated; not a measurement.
{"formula": "ZrCl4", "space_group": "P2/c", "property": "formation and cohesive energy", "units": {"formation energy": "eV per atom", "cohesive energy": "eV per atom"}, "notes": ["A measured enthalpy of formation is usually for about 298 K, and from the elements in their standard states. It includes zero-point motion and the heat that the compound and its elements take up from 0 K, which a calculated formation energy leaves out.", "The measured volume is a single paper's, mostly at room temperature, and other papers' can differ from it by 1 or 2%.", "The starting structure is a measured one from the Crystallography Open Database, with 10 atoms in the primitive cell.", "A structure of 1931 has it as cubic. This is the accepted monoclinic one, with chains of octahedra.", "A method without structure_from relaxed the crystal itself. Its time sums all of its runs on this crystal, with any search of magnetic orders. A method with structure_from starts from that ground state, whose runs its time leaves out, and so does one with relaxed_again_from, which then relaxes the crystal by its own method. Runs on elements and free atoms, which many crystals share, are mostly left out too. Machines differ, so like runs' times can differ severalfold. K-points are counted before symmetry."], "caution": "Some of these results are doubtful; see the notes after them.", "measured": [{"quantity": "enthalpy of formation", "value": -2.035, "conditions": "by reaction calorimetry with liquid chlorine, taken here to be of the form with space group P2/c", "source": "Gross et al., Transactions of the Faraday Society, 1957"}, {"quantity": "cohesive energy", "value": 4.28, "conditions": "as an enthalpy, which we made from the first enthalpy of formation above and the elements' measured enthalpies of atomisation at 298 K", "source": "for the elements, McBride et al., NASA Glenn Coefficients for Calculating Thermodynamic Properties of Individual Species, 2002; Cox et al., CODATA Key Values for Thermodynamics, 1989", "remark": "Vibrations, and the free atoms' spin–orbit coupling, usually put such a value below the cohesive energy that is calculated without them, most of all with light or with heavy elements."}], "calculated": {"learned potentials": [{"method": "MACE-MPA-0 (a learned potential that was trained on PBE), at its own relaxed structure and not DFT's", "program": "UPET 0.3.1; MACE 0.3.16; ASE 3.30", "values": {"formation energy": -1.784}, "minus_measured": {"formation energy": 0.251}, "vCPU_hours": 0.56, "longest_run": "The learned potentials MACE-MPA-0, PET-MAD, PET-OMat and PET-OMATPES, relaxation in each (20 atoms): 1.9 min on 4 vCPUs (AMD EPYC)", "time_is_shared_with": ["PET-MAD", "PET-OMATPES", "PET-OMat"]}, {"method": "PET-MAD (a learned potential that was trained on r²SCAN), at its own relaxed structure and not DFT's", "program": "UPET 0.3.1; MACE 0.3.16; ASE 3.30", "values": {"formation energy": -2.108}, "minus_measured": {"formation energy": -0.073}, "vCPU_hours": 0.56, "longest_run": "The learned potentials MACE-MPA-0, PET-MAD, PET-OMat and PET-OMATPES, relaxation in each (20 atoms): 1.9 min on 4 vCPUs (AMD EPYC)", "time_is_shared_with": ["PET-OMATPES", "PET-OMat", "MACE-MPA-0"]}, {"method": "PET-OMat (a learned potential that was trained on PBE), at its own relaxed structure and not DFT's", "program": "UPET 0.3.1; MACE 0.3.16; ASE 3.30", "values": {"formation energy": -1.812}, "minus_measured": {"formation energy": 0.223}, "vCPU_hours": 0.56, "longest_run": "The learned potentials MACE-MPA-0, PET-MAD, PET-OMat and PET-OMATPES, relaxation in each (20 atoms): 1.9 min on 4 vCPUs (AMD EPYC)", "time_is_shared_with": ["PET-MAD", "PET-OMATPES", "MACE-MPA-0"]}, {"method": "PET-OMATPES (a learned potential that was trained on r²SCAN), at its own relaxed structure and not DFT's", "program": "UPET 0.3.1; MACE 0.3.16; ASE 3.30", "values": {"formation energy": -2.09}, "minus_measured": {"formation energy": -0.055}, "vCPU_hours": 0.56, "longest_run": "The learned potentials MACE-MPA-0, PET-MAD, PET-OMat and PET-OMATPES, relaxation in each (20 atoms): 1.9 min on 4 vCPUs (AMD EPYC)", "time_is_shared_with": ["PET-MAD", "PET-OMat", "MACE-MPA-0"]}], "the local density approximation": [{"method": "LDA", "program": "our DFT code", "notes": ["Its PAW files were made for PBE, and in tests two programs' LDA formation energies typically differed by 0.01 eV per atom, and by 0.02 in oxides."], "values": {"formation energy": -2.011}, "minus_measured": {"formation energy": 0.024}, "volume_above_measured_percent": -9.4, "vCPU_hours": 0.093, "longest_run": "Our DFT code, LDA relaxation (10 atoms, 144 k-points, 2 steps): 12 s on 16 vCPUs (Intel Xeon)"}], "GGAs": [{"method": "BLYP", "program": "our DFT code", "caution": "Some of these results are doubtful; see the notes after them.", "values": {"formation energy": -1.941}, "minus_measured": {"formation energy": 0.094}, "volume_above_measured_percent": 215.1, "vCPU_hours": 0.22, "longest_run": "Our DFT code, BLYP relaxation (10 atoms, 36 k-points, 27 steps): 68 s on 4 vCPUs (AMD EPYC)"}, {"method": "PBE", "program": "VASP 6.6.1", "caution": "Some of these results are doubtful; see the notes after them.", "values": {"formation energy": -1.859}, "minus_measured": {"formation energy": 0.176}, "volume_above_measured_percent": 28.3}, {"method": "PBE", "program": "our DFT code", "caution": "Some of these results are doubtful; see the notes after them.", "values": {"formation energy": -1.868}, "minus_measured": {"formation energy": 0.167}, "volume_above_measured_percent": 28.7, "vCPU_hours": 0.11, "longest_run": "Our DFT code, PBE relaxation (10 atoms, 36 k-points, 12 steps): 20 s on 4 vCPUs (AMD EPYC)"}, {"method": "PBEsol", "program": "our DFT code", "values": {"formation energy": -1.871}, "minus_measured": {"formation energy": 0.164}, "volume_above_measured_percent": 9.8, "vCPU_hours": 0.096, "longest_run": "Our DFT code, PBEsol single point with band energies (10 atoms, 36 k-points, bands at 98 k-points): 20 s on 4 vCPUs (Intel Xeon)"}, {"method": "PBEsol", "program": "VASP 6.6.1", "values": {"formation energy": -1.863}, "minus_measured": {"formation energy": 0.172}, "volume_above_measured_percent": 9.7}, {"method": "revPBE", "program": "our DFT code", "caution": "Some of these results are doubtful; see the notes after them.", "values": {"formation energy": -1.813}, "minus_measured": {"formation energy": 0.222}, "volume_above_measured_percent": 75.8, "vCPU_hours": 0.12, "longest_run": "Our DFT code, revPBE relaxation (10 atoms, 36 k-points, 16 steps): 31 s on 4 vCPUs (AMD EPYC)"}, {"method": "RPBE", "program": "our DFT code", "caution": "Some of these results are doubtful; see the notes after them.", "values": {"formation energy": -1.826}, "minus_measured": {"formation energy": 0.209}, "volume_above_measured_percent": 48.6, "vCPU_hours": 0.094, "longest_run": "Our DFT code, RPBE relaxation (10 atoms, 36 k-points, 19 steps): 32 s on 4 vCPUs (AMD EPYC)"}], "GGAs with dispersion forces": [{"method": "BEEF-vdW", "program": "VASP 6.6.1", "values": {"formation energy": -1.971}, "minus_measured": {"formation energy": 0.064}, "volume_above_measured_percent": 10.6}, {"method": "optB86b-vdW", "program": "VASP 6.6.1", "values": {"formation energy": -2.025}, "minus_measured": {"formation energy": 0.01}, "volume_above_measured_percent": -1.8}, {"method": "optB88-vdW", "program": "VASP 6.6.1", "values": {"formation energy": -2.075}, "minus_measured": {"formation energy": -0.04}, "volume_above_measured_percent": -1.6}, {"method": "PBE+D3", "program": "our DFT code", "values": {"formation energy": -1.934}, "minus_measured": {"formation energy": 0.101}, "volume_above_measured_percent": 0.0, "vCPU_hours": 0.077, "longest_run": "Our DFT code, PBE+D3 relaxation (10 atoms, 36 k-points, 8 steps): 12 s on 4 vCPUs (AMD EPYC)"}, {"method": "rev-vdW-DF2", "program": "VASP 6.6.1", "values": {"formation energy": -1.989}, "minus_measured": {"formation energy": 0.046}, "volume_above_measured_percent": -1.2}, {"method": "revPBE+D3", "program": "our DFT code", "values": {"formation energy": -1.923}, "minus_measured": {"formation energy": 0.112}, "volume_above_measured_percent": -2.5, "vCPU_hours": 0.12, "longest_run": "Our DFT code, revPBE+D3 relaxation (10 atoms, 144 k-points, 2 steps): 17 s on 16 vCPUs (Intel Xeon)"}, {"method": "rVV10", "program": "VASP 6.6.1", "values": {"formation energy": -2.019}, "minus_measured": {"formation energy": 0.016}, "volume_above_measured_percent": -2.3}, {"method": "vdW-DF-cx", "program": "VASP 6.6.1", "values": {"formation energy": -1.974}, "minus_measured": {"formation energy": 0.061}, "volume_above_measured_percent": 2.6}, {"method": "vdW-DF2", "program": "VASP 6.6.1", "values": {"formation energy": -2.112}, "minus_measured": {"formation energy": -0.077}, "volume_above_measured_percent": 5.5}, {"method": "vdW-DF3-opt2", "program": "VASP 6.6.1", "values": {"formation energy": -2.014}, "minus_measured": {"formation energy": 0.021}, "volume_above_measured_percent": -3.4}, {"method": "BEEF-vdW, with its ensemble's spread", "program": "VASP 6.6.1", "relaxed_again_from": "r²SCAN+rVV10", "uncertainty_of_the_calculation": {"formation energy": 0.19}, "values": {"formation energy": -1.971}, "minus_measured": {"formation energy": 0.064}}], "meta-GGAs": [{"method": "LAK", "program": "VASP 6.6.1", "values": {"formation energy": -2.198}, "minus_measured": {"formation energy": -0.163}, "volume_above_measured_percent": -0.3}, {"method": "MS2", "program": "VASP 6.6.1", "values": {"formation energy": -1.941}, "minus_measured": {"formation energy": 0.094}, "volume_above_measured_percent": 11.4}, {"method": "revTPSS", "program": "VASP 6.6.1", "notes": ["In our tests this functional took one or more elements, which it isn't run on, to energies that seem too low by over 0.1 eV per atom. A compound could do the same."], "caution": "Some of these results are doubtful; see the notes after them.", "values": {"formation energy": -1.847}, "minus_measured": {"formation energy": 0.188}, "volume_above_measured_percent": 48.9}, {"method": "r²SCAN", "program": "our DFT code", "notes": ["Its formation energy is from ω-Zr (space group P6/mmm, lower in r²SCAN than its usual form) and Cl₂ molecules."], "values": {"formation energy": -2.104, "cohesive energy": 4.28}, "minus_measured": {"formation energy": -0.069, "cohesive energy": 0.0}, "volume_above_measured_percent": 6.1, "vCPU_hours": 0.1, "longest_run": "Our DFT code, r²SCAN relaxation (10 atoms, 36 k-points, 8 steps): 11 s on 4 vCPUs (AMD EPYC)"}, {"method": "r²SCAN", "program": "VASP 6.6.1", "notes": ["Its formation energy is from ω-Zr (space group P6/mmm, lower in r²SCAN than its usual form) and Cl₂ molecules."], "values": {"formation energy": -2.098, "cohesive energy": 4.26}, "minus_measured": {"formation energy": -0.063, "cohesive energy": -0.02}, "volume_above_measured_percent": 5.9}, {"method": "r²SCAN", "program": "ABINIT 10.8.3", "notes": ["Its formation energy is from ω-Zr (space group P6/mmm, lower in r²SCAN than its usual form) and Cl₂ molecules."], "values": {"formation energy": -2.102}, "minus_measured": {"formation energy": -0.067}, "volume_above_measured_percent": 5.8}, {"method": "r²SCAN+D3", "program": "our DFT code", "values": {"formation energy": -2.147}, "minus_measured": {"formation energy": -0.112}, "volume_above_measured_percent": -0.8, "vCPU_hours": 0.14, "longest_run": "Our DFT code, r²SCAN+D3 single point with band energies (10 atoms, 45 k-points, bands at 40 k-points): 16 s on 4 vCPUs (Intel Xeon)"}, {"method": "r²SCAN+D4", "program": "our DFT code", "values": {"formation energy": -2.164}, "minus_measured": {"formation energy": -0.129}, "volume_above_measured_percent": 1.6, "vCPU_hours": 0.12, "longest_run": "Our DFT code, r²SCAN+D4 relaxation (10 atoms, 36 k-points, 10 steps): 18 s on 4 vCPUs (AMD EPYC)"}, {"method": "r²SCAN+rVV10", "program": "our DFT code", "notes": ["Its formation energy is from ω-Zr (space group P6/mmm, lower in r²SCAN+rVV10 than its usual form) and Cl₂ molecules."], "values": {"formation energy": -2.161, "cohesive energy": 4.41}, "minus_measured": {"formation energy": -0.126, "cohesive energy": 0.13}, "volume_above_measured_percent": -2.2, "vCPU_hours": 0.14, "longest_run": "Our DFT code, r²SCAN+rVV10 single point (10 atoms, 36 k-points, spin-polarised): 10 s on 4 vCPUs (AMD EPYC)"}, {"method": "r²SCAN-L", "program": "VASP 6.6.1", "notes": ["In our tests this functional took one or more elements, which it isn't run on, to energies that seem too low by over 0.1 eV per atom. A compound could do the same."], "values": {"formation energy": -2.038}, "minus_measured": {"formation energy": -0.003}, "volume_above_measured_percent": 2.7}, {"method": "SCAN", "program": "VASP 6.6.1", "values": {"formation energy": -2.119}, "minus_measured": {"formation energy": -0.084}, "volume_above_measured_percent": 2.6}], "hybrid functionals": [{"method": "B3LYP", "program": "our DFT code", "caution": "Some of these results are doubtful; see the notes after them.", "values": {"formation energy": -2.053}, "minus_measured": {"formation energy": -0.018}, "volume_above_measured_percent": 169.1, "vCPU_hours": 1.3, "longest_run": "Our DFT code, B3LYP relaxation (10 atoms, 12 k-points, 22 steps): 1.8 min on 16 vCPUs (AMD EPYC)"}, {"method": "HSE06", "program": "our DFT code", "caution": "Some of these results are doubtful; see the notes after them.", "values": {"formation energy": -1.983}, "minus_measured": {"formation energy": 0.052}, "volume_above_measured_percent": 26.2, "vCPU_hours": 0.33, "longest_run": "Our DFT code, HSE06 relaxation (10 atoms, 12 k-points, 9 steps): 23 s on 16 vCPUs (AMD EPYC)"}, {"method": "HSE06", "program": "VASP 6.6.1", "caution": "Some of these results are doubtful; see the notes after them.", "values": {"formation energy": -1.972}, "minus_measured": {"formation energy": 0.063}, "volume_above_measured_percent": 27.5}, {"method": "HSE06+D3", "program": "our DFT code", "values": {"formation energy": -2.031}, "minus_measured": {"formation energy": 0.004}, "volume_above_measured_percent": -3.5, "vCPU_hours": 0.38, "longest_run": "Our DFT code, r²SCAN+rVV10 single point with band energies (10 atoms, 40 k-points, bands at 86 k-points): 25 s on 16 vCPUs (Intel Xeon)"}, {"method": "HSEsol", "program": "our DFT code", "values": {"formation energy": -1.991}, "minus_measured": {"formation energy": 0.044}, "volume_above_measured_percent": 10.7, "vCPU_hours": 1.1, "longest_run": "Our DFT code, HSEsol relaxation (10 atoms, 12 k-points, 9 steps): 2.5 min on 16 vCPUs (AMD EPYC)"}, {"method": "PBE0", "program": "our DFT code", "caution": "Some of these results are doubtful; see the notes after them.", "values": {"formation energy": -1.988}, "minus_measured": {"formation energy": 0.047}, "volume_above_measured_percent": 26.2, "vCPU_hours": 0.38, "longest_run": "Our DFT code, PBE0 relaxation (10 atoms, 12 k-points, 11 steps): 41 s on 16 vCPUs (AMD EPYC)"}, {"method": "r²SCAN0", "program": "our DFT code", "values": {"formation energy": -2.15}, "minus_measured": {"formation energy": -0.115}, "volume_above_measured_percent": 6.3, "vCPU_hours": 0.25, "longest_run": "Our DFT code, r²SCAN single point (10 atoms, 144 k-points): 21 s on 4 vCPUs (Intel Xeon)"}, {"method": "r²SCANh", "program": "our DFT code", "values": {"formation energy": -2.123}, "minus_measured": {"formation energy": -0.088}, "volume_above_measured_percent": 6.3, "vCPU_hours": 0.26, "longest_run": "Our DFT code, r²SCAN single point (10 atoms, 144 k-points): 21 s on 4 vCPUs (Intel Xeon)"}], "the RPA": [{"method": "RPA", "program": "VASP 6.6.1", "structure_from": "r²SCAN+rVV10", "qualified_as": {"formation energy": "from hcp Zr"}, "uncertainty_of_the_calculation": {"formation energy": 0.03, "cohesive energy": 0.07}, "notes": ["The RPA's orbitals, r²SCAN's and not PBEsol's, were chosen here partly because they matched measured energies and volumes slightly better, in tests that may have included this crystal."], "values": {"formation energy": -1.99, "cohesive energy": 4.11}, "minus_measured": {"formation energy": 0.05, "cohesive energy": -0.17}}], "quantum Monte Carlo and coupled clusters": [{"method": "diffusion Monte Carlo", "program": "QMCPACK 4.4.0; Quantum ESPRESSO 7.5", "structure_from": "r²SCAN+rVV10", "uncertainty_of_the_calculation": {"cohesive energy": 0.09}, "notes": ["Spin–orbit coupling, which is left out, lowers the free atoms by about 0.05 eV per atom, by measured or calculated levels, so the cohesive energy of ZrCl₄ is too high by up to about that much, here and in a functional alike."], "values": {"cohesive energy": 4.36}, "minus_measured": {"cohesive energy": 0.08}}]}, "without_a_value": [{"methods": ["AM05 in VASP"], "why": "It gave no result. The electrons did not reach self-consistency."}, {"methods": ["OFR2 in VASP"], "why": "Our set-up doesn't run it."}, {"methods": ["AFQMC on cohesion"], "why": "Our set-up doesn't run it: The RPA that corrects AFQMC could outlast the 20 hours that a run is given here. That limit goes by the cell's volume and electrons, the number of its symmetry operations, and an estimate of its k-mesh, which changes in steps, so that a slightly larger cell can be within it. It is reached sooner with the d shell of Zr."}], "notes_on_the_results": {"notes_on_several_methods": [{"methods": ["BLYP", "revPBE", "RPBE", "revTPSS", "B3LYP"], "note": "Its relaxation moved far from the starting structure, so its bonding may differ from the real crystal's."}, {"methods": ["BLYP", "PBE", "revPBE", "RPBE", "revTPSS", "B3LYP", "HSE06", "PBE0"], "note": "Its layers, chains or molecules are all but unbound in this functional, so its volume probably depends on where the relaxation stopped."}]}}